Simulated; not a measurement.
{"formula": "FeB", "space_group": "Pnma", "property": "cell", "units": {"volume": "Å³ per atom", "a": "Å", "b": "Å", "c": "Å"}, "notes": ["The measured volume is a single paper's, mostly at room temperature, and other papers' can differ from it by 1 or 2%.", "A calculated cell leaves out zero-point and thermal expansion, unless its method names them.", "The starting structure is a measured one from the Crystallography Open Database, with 8 atoms in the primitive cell.", "Each ground state has the lowest of a few collinear magnetic orders, which needn't be the real crystal's.", "A method without structure_from relaxed the crystal itself. Its time sums all of its runs on this crystal, with any search of magnetic orders. A method with structure_from starts from that ground state, whose runs its time leaves out, and so does one with relaxed_again_from, which then relaxes the crystal by its own method. Runs on elements and free atoms, which many crystals share, are mostly left out too. Machines differ, so like runs' times can differ severalfold. K-points are counted before symmetry."], "measured": [{"quantity": "volume", "value": 8.23, "conditions": "at 300 K", "source": "Bocarsly et al., Chemistry of Materials, 2019; COD 4003012"}, {"quantity": "a", "value": 5.502, "conditions": "at 300 K", "source": "Bocarsly et al., Chemistry of Materials, 2019; COD 4003012"}, {"quantity": "b", "value": 2.948, "conditions": "at 300 K", "source": "Bocarsly et al., Chemistry of Materials, 2019; COD 4003012"}, {"quantity": "c", "value": 4.06, "conditions": "at 300 K", "source": "Bocarsly et al., Chemistry of Materials, 2019; COD 4003012"}], "calculated": {"learned potentials": [{"method": "MACE-MPA-0 (a learned potential that was trained on PBE), at its own relaxed structure and not DFT's", "program": "UPET 0.3.1; MACE 0.3.16; ASE 3.30", "calculation": "a look by learned potentials", "values": {"volume": 7.81}, "minus_measured": {"volume": -0.42}, "vCPU_hours": 0.68, "longest_run": "The learned potentials MACE-MPA-0, PET-MAD, PET-OMat and PET-OMATPES, relaxation in each (72 atoms): 99 s on 4 vCPUs (AMD EPYC)", "time_is_shared_with": ["PET-OMATPES", "PET-OMat"]}, {"method": "PET-OMat (a learned potential that was trained on PBE), at its own relaxed structure and not DFT's", "program": "UPET 0.3.1; MACE 0.3.16; ASE 3.30", "calculation": "a look by learned potentials", "values": {"volume": 7.97}, "minus_measured": {"volume": -0.26}, "vCPU_hours": 0.68, "longest_run": "The learned potentials MACE-MPA-0, PET-MAD, PET-OMat and PET-OMATPES, relaxation in each (72 atoms): 99 s on 4 vCPUs (AMD EPYC)", "time_is_shared_with": ["PET-OMATPES", "MACE-MPA-0"]}, {"method": "PET-OMATPES (a learned potential that was trained on r²SCAN), at its own relaxed structure and not DFT's", "program": "UPET 0.3.1; MACE 0.3.16; ASE 3.30", "calculation": "a look by learned potentials", "values": {"volume": 8.14}, "minus_measured": {"volume": -0.09}, "vCPU_hours": 0.68, "longest_run": "The learned potentials MACE-MPA-0, PET-MAD, PET-OMat and PET-OMATPES, relaxation in each (72 atoms): 99 s on 4 vCPUs (AMD EPYC)", "time_is_shared_with": ["PET-OMat", "MACE-MPA-0"]}], "the local density approximation": [{"method": "LDA", "program": "our DFT code", "values": {"volume": 7.51, "a": 5.229, "b": 2.93, "c": 3.919}, "minus_measured": {"volume": -0.72, "a": -0.273, "b": -0.018, "c": -0.141}, "volume_above_measured_percent": -8.8, "magnetic_order": "ferromagnetic", "vCPU_hours": 2.6, "longest_run": "Our DFT code, LDA relaxation (16 atoms, 336 k-points, spin-polarised, 11 steps): 3.0 min on 16 vCPUs (AMD EPYC)"}], "GGAs": [{"method": "AM05", "program": "VASP 6.6.1", "values": {"volume": 7.67, "a": 5.287, "b": 2.938, "c": 3.952}, "minus_measured": {"volume": -0.56, "a": -0.215, "b": -0.01, "c": -0.108}, "volume_above_measured_percent": -6.8, "magnetic_order": "ferromagnetic"}, {"method": "BLYP", "program": "our DFT code", "values": {"volume": 8.26, "a": 5.543, "b": 2.959, "c": 4.027}, "minus_measured": {"volume": 0.03, "a": 0.041, "b": 0.011, "c": -0.033}, "volume_above_measured_percent": 0.3, "magnetic_order": "ferromagnetic", "vCPU_hours": 3.9, "longest_run": "Our DFT code, BLYP relaxation (16 atoms, 280 k-points, spin-polarised, 18 steps): 4.1 min on 16 vCPUs (AMD EPYC)"}, {"method": "PBE", "program": "VASP 6.6.1", "values": {"volume": 7.95, "a": 5.408, "b": 2.945, "c": 3.992}, "minus_measured": {"volume": -0.28, "a": -0.094, "b": -0.003, "c": -0.068}, "volume_above_measured_percent": -3.4, "magnetic_order": "ferromagnetic"}, {"method": "PBE", "program": "our DFT code", "values": {"volume": 7.95, "a": 5.409, "b": 2.945, "c": 3.992}, "minus_measured": {"volume": -0.28, "a": -0.093, "b": -0.003, "c": -0.068}, "volume_above_measured_percent": -3.5, "magnetic_order": "ferromagnetic", "vCPU_hours": 3.7, "longest_run": "Our DFT code, PBE relaxation (16 atoms, 336 k-points, spin-polarised, 8 steps): 2.7 min on 16 vCPUs (Intel Xeon)"}, {"method": "PBEsol", "program": "our DFT code", "values": {"volume": 7.71, "a": 5.314, "b": 2.936, "c": 3.953}, "minus_measured": {"volume": -0.52, "a": -0.188, "b": -0.012, "c": -0.107}, "volume_above_measured_percent": -6.3, "magnetic_order": "ferromagnetic", "vCPU_hours": 3.7, "longest_run": "Our DFT code, PBEsol relaxation (32 atoms, 160 k-points, spin-polarised, 8 steps): 3.4 min on 16 vCPUs (AMD EPYC)"}, {"method": "PBEsol", "program": "VASP 6.6.1", "values": {"volume": 7.72, "a": 5.318, "b": 2.936, "c": 3.955}, "minus_measured": {"volume": -0.51, "a": -0.184, "b": -0.012, "c": -0.105}, "volume_above_measured_percent": -6.2, "magnetic_order": "ferromagnetic"}, {"method": "revPBE", "program": "our DFT code", "values": {"volume": 8.07, "a": 5.446, "b": 2.955, "c": 4.011}, "minus_measured": {"volume": -0.16, "a": -0.056, "b": 0.007, "c": -0.049}, "volume_above_measured_percent": -2.0, "magnetic_order": "ferromagnetic", "vCPU_hours": 2.9, "longest_run": "Our DFT code, revPBE relaxation (16 atoms, 280 k-points, spin-polarised, 14 steps): 2.8 min on 16 vCPUs (AMD EPYC)"}, {"method": "RPBE", "program": "our DFT code", "values": {"volume": 8.12, "a": 5.461, "b": 2.958, "c": 4.019}, "minus_measured": {"volume": -0.11, "a": -0.041, "b": 0.01, "c": -0.041}, "volume_above_measured_percent": -1.4, "magnetic_order": "ferromagnetic, undecided", "vCPU_hours": 4.7, "longest_run": "Our DFT code, RPBE relaxation (16 atoms, 280 k-points, spin-polarised, 17 steps): 5.5 min on 16 vCPUs (Intel Xeon)"}], "GGAs with dispersion forces": [{"method": "BEEF-vdW", "program": "VASP 6.6.1", "values": {"volume": 8.09, "a": 5.441, "b": 2.948, "c": 4.035}, "minus_measured": {"volume": -0.14, "a": -0.061, "b": 0.0, "c": -0.025}, "volume_above_measured_percent": -1.7, "magnetic_order": "antiferromagnetic, undecided"}, {"method": "optB86b-vdW", "program": "VASP 6.6.1", "values": {"volume": 7.87, "a": 5.389, "b": 2.938, "c": 3.977}, "minus_measured": {"volume": -0.36, "a": -0.113, "b": -0.01, "c": -0.083}, "volume_above_measured_percent": -4.4, "magnetic_order": "ferromagnetic"}, {"method": "optB88-vdW", "program": "VASP 6.6.1", "values": {"volume": 7.97, "a": 5.439, "b": 2.94, "c": 3.989}, "minus_measured": {"volume": -0.26, "a": -0.063, "b": -0.008, "c": -0.071}, "volume_above_measured_percent": -3.2, "magnetic_order": "ferromagnetic"}, {"method": "PBE+D3", "program": "our DFT code", "values": {"volume": 7.76, "a": 5.352, "b": 2.926, "c": 3.964}, "minus_measured": {"volume": -0.47, "a": -0.15, "b": -0.022, "c": -0.096}, "volume_above_measured_percent": -5.7, "magnetic_order": "ferromagnetic", "vCPU_hours": 2.9, "longest_run": "Our DFT code, PBE+D3 relaxation (32 atoms, 160 k-points, spin-polarised, 7 steps): 1.9 min on 16 vCPUs (AMD EPYC)"}, {"method": "rev-vdW-DF2", "program": "VASP 6.6.1", "values": {"volume": 7.87, "a": 5.388, "b": 2.938, "c": 3.976}, "minus_measured": {"volume": -0.36, "a": -0.114, "b": -0.01, "c": -0.084}, "volume_above_measured_percent": -4.4, "magnetic_order": "ferromagnetic"}, {"method": "revPBE+D3", "program": "our DFT code", "values": {"volume": 7.69, "a": 5.332, "b": 2.918, "c": 3.955}, "minus_measured": {"volume": -0.54, "a": -0.17, "b": -0.03, "c": -0.105}, "volume_above_measured_percent": -6.6, "magnetic_order": "ferromagnetic", "vCPU_hours": 2.7, "longest_run": "Our DFT code, revPBE+D3 relaxation (16 atoms, 320 k-points, spin-polarised, 4 steps): 2.2 min on 16 vCPUs (AMD EPYC)"}, {"method": "rVV10", "program": "VASP 6.6.1", "values": {"volume": 8.02, "a": 5.434, "b": 2.947, "c": 4.007}, "minus_measured": {"volume": -0.21, "a": -0.068, "b": -0.001, "c": -0.053}, "volume_above_measured_percent": -2.6, "magnetic_order": "ferromagnetic"}, {"method": "vdW-DF-cx", "program": "VASP 6.6.1", "values": {"volume": 7.81, "a": 5.355, "b": 2.94, "c": 3.968}, "minus_measured": {"volume": -0.42, "a": -0.147, "b": -0.008, "c": -0.092}, "volume_above_measured_percent": -5.1, "magnetic_order": "ferromagnetic"}, {"method": "vdW-DF2", "program": "VASP 6.6.1", "values": {"volume": 8.34, "a": 5.568, "b": 2.96, "c": 4.049}, "minus_measured": {"volume": 0.11, "a": 0.066, "b": 0.012, "c": -0.011}, "volume_above_measured_percent": 1.3, "magnetic_order": "ferromagnetic"}, {"method": "vdW-DF3-opt2", "program": "VASP 6.6.1", "values": {"volume": 7.84, "a": 5.378, "b": 2.936, "c": 3.972}, "minus_measured": {"volume": -0.39, "a": -0.124, "b": -0.012, "c": -0.088}, "volume_above_measured_percent": -4.8, "magnetic_order": "ferromagnetic"}], "meta-GGAs": [{"method": "LAK", "program": "VASP 6.6.1", "values": {"volume": 8.85, "a": 5.668, "b": 2.966, "c": 4.21}, "minus_measured": {"volume": 0.62, "a": 0.166, "b": 0.018, "c": 0.15}, "volume_above_measured_percent": 7.5, "magnetic_order": "ferromagnetic, undecided"}, {"method": "MS2", "program": "VASP 6.6.1", "notes": ["In our tests on magnetic metals, MS2's runs in VASP on one structure settled in states up to 0.17 eV per atom apart."], "values": {"volume": 7.92, "a": 5.413, "b": 2.943, "c": 3.978}, "minus_measured": {"volume": -0.31, "a": -0.089, "b": -0.005, "c": -0.082}, "volume_above_measured_percent": -3.8, "magnetic_order": "antiferromagnetic"}, {"method": "revTPSS", "program": "VASP 6.6.1", "values": {"volume": 7.72, "a": 5.332, "b": 2.926, "c": 3.961}, "minus_measured": {"volume": -0.51, "a": -0.17, "b": -0.022, "c": -0.099}, "volume_above_measured_percent": -6.2, "magnetic_order": "ferromagnetic"}, {"method": "r²SCAN", "program": "our DFT code", "values": {"volume": 8.13, "a": 5.488, "b": 2.926, "c": 4.05}, "minus_measured": {"volume": -0.1, "a": -0.014, "b": -0.022, "c": -0.01}, "volume_above_measured_percent": -1.2, "magnetic_order": "antiferromagnetic", "vCPU_hours": 2.8, "longest_run": "Our DFT code, r²SCAN relaxation (16 atoms, 280 k-points, spin-polarised, 8 steps): 1.9 min on 16 vCPUs (AMD EPYC)"}, {"method": "r²SCAN", "program": "VASP 6.6.1", "values": {"volume": 8.12, "a": 5.492, "b": 2.924, "c": 4.047}, "minus_measured": {"volume": -0.11, "a": -0.01, "b": -0.024, "c": -0.013}, "volume_above_measured_percent": -1.3, "magnetic_order": "antiferromagnetic"}, {"method": "r²SCAN", "program": "ABINIT 10.8.3", "values": {"volume": 8.13, "a": 5.487, "b": 2.927, "c": 4.048}, "minus_measured": {"volume": -0.1, "a": -0.015, "b": -0.021, "c": -0.012}, "volume_above_measured_percent": -1.3, "magnetic_order": "antiferromagnetic"}, {"method": "r²SCAN+D3", "program": "our DFT code", "values": {"volume": 8.03, "a": 5.459, "b": 2.917, "c": 4.033}, "minus_measured": {"volume": -0.2, "a": -0.043, "b": -0.031, "c": -0.027}, "volume_above_measured_percent": -2.5, "magnetic_order": "antiferromagnetic", "vCPU_hours": 2.4, "longest_run": "Our DFT code, r²SCAN+D3 relaxation (16 atoms, 300 k-points, spin-polarised, 8 steps): 1.8 min on 16 vCPUs (AMD EPYC)"}, {"method": "r²SCAN+D4", "program": "our DFT code", "values": {"volume": 8.04, "a": 5.461, "b": 2.919, "c": 4.034}, "minus_measured": {"volume": -0.19, "a": -0.041, "b": -0.029, "c": -0.026}, "volume_above_measured_percent": -2.4, "magnetic_order": "antiferromagnetic", "vCPU_hours": 2.8, "longest_run": "Our DFT code, r²SCAN+D4 relaxation (16 atoms, 300 k-points, spin-polarised, 10 steps): 2.3 min on 16 vCPUs (AMD EPYC)"}, {"method": "r²SCAN+rVV10", "program": "our DFT code", "values": {"volume": 8.08, "a": 5.472, "b": 2.922, "c": 4.04}, "minus_measured": {"volume": -0.15, "a": -0.03, "b": -0.026, "c": -0.02}, "volume_above_measured_percent": -1.9, "magnetic_order": "antiferromagnetic", "vCPU_hours": 2.5, "longest_run": "Our DFT code, r²SCAN+rVV10 relaxation (16 atoms, 300 k-points, spin-polarised, 8 steps): 77 s on 16 vCPUs (AMD EPYC)"}], "hybrid functionals": [{"method": "B3LYP", "program": "our DFT code", "values": {"volume": 9.06, "a": 5.722, "b": 2.973, "c": 4.261}, "minus_measured": {"volume": 0.83, "a": 0.22, "b": 0.025, "c": 0.201}, "volume_above_measured_percent": 10.1, "magnetic_order": "ferromagnetic, undecided", "vCPU_hours": 41, "longest_run": "Our DFT code, B3LYP relaxation (16 atoms, 144 k-points, spin-polarised, 12 steps): 52 min on 16 vCPUs (AMD EPYC)"}, {"method": "HSE06", "program": "our DFT code", "values": {"volume": 8.85, "a": 5.646, "b": 2.963, "c": 4.229}, "minus_measured": {"volume": 0.62, "a": 0.144, "b": 0.015, "c": 0.169}, "volume_above_measured_percent": 7.5, "magnetic_order": "ferromagnetic", "vCPU_hours": 23, "longest_run": "Our DFT code, HSE06 relaxation (16 atoms, 144 k-points, spin-polarised, 8 steps): 37 min on 16 vCPUs (Intel Xeon)"}, {"method": "HSE06+D3", "program": "our DFT code", "values": {"volume": 8.52, "a": 5.565, "b": 2.937, "c": 4.169}, "minus_measured": {"volume": 0.29, "a": 0.063, "b": -0.011, "c": 0.109}, "volume_above_measured_percent": 3.5, "magnetic_order": "ferromagnetic, undecided", "vCPU_hours": 15, "longest_run": "Our DFT code, HSE06+D3 relaxation (16 atoms, 144 k-points, spin-polarised, 6 steps): 22 min on 16 vCPUs (AMD EPYC)"}, {"method": "HSEsol", "program": "our DFT code", "values": {"volume": 8.51, "a": 5.552, "b": 2.944, "c": 4.168}, "minus_measured": {"volume": 0.28, "a": 0.05, "b": -0.004, "c": 0.108}, "volume_above_measured_percent": 3.4, "magnetic_order": "ferromagnetic, undecided", "vCPU_hours": 23, "longest_run": "Our DFT code, HSEsol relaxation (16 atoms, 144 k-points, spin-polarised, 8 steps): 39 min on 16 vCPUs (Intel Xeon)"}, {"method": "PBE0", "program": "our DFT code", "values": {"volume": 8.83, "a": 5.64, "b": 2.963, "c": 4.226}, "minus_measured": {"volume": 0.6, "a": 0.138, "b": 0.015, "c": 0.166}, "volume_above_measured_percent": 7.2, "magnetic_order": "ferromagnetic", "vCPU_hours": 38, "longest_run": "Our DFT code, PBE0 relaxation (16 atoms, 144 k-points, spin-polarised, 9 steps): 60 min on 16 vCPUs (Intel Xeon)"}, {"method": "r²SCAN0", "program": "our DFT code", "values": {"volume": 8.92, "a": 5.634, "b": 2.962, "c": 4.276}, "minus_measured": {"volume": 0.69, "a": 0.132, "b": 0.014, "c": 0.216}, "volume_above_measured_percent": 8.4, "magnetic_order": "ferromagnetic", "vCPU_hours": 58, "longest_run": "Our DFT code, r²SCAN0 relaxation (16 atoms, 144 k-points, spin-polarised, 11 steps): 2.3 h on 16 vCPUs (Intel Xeon)"}, {"method": "r²SCANh", "program": "our DFT code", "values": {"volume": 8.37, "a": 5.52, "b": 2.931, "c": 4.141}, "minus_measured": {"volume": 0.14, "a": 0.018, "b": -0.017, "c": 0.081}, "volume_above_measured_percent": 1.7, "magnetic_order": "ferromagnetic, undecided", "vCPU_hours": 21, "longest_run": "Our DFT code, r²SCANh relaxation (16 atoms, 144 k-points, spin-polarised, 6 steps): 35 min on 16 vCPUs (Intel Xeon)"}]}, "without_a_value": [{"methods": ["PBE+U in our DFT code"], "why": "Our set-up doesn't run it: PBE+U's Hubbard U and elements' energies were fitted to oxides, and don't hold in an alloy."}, {"methods": ["SCAN in VASP"], "why": "Our set-up doesn't run it."}, {"methods": ["r²SCAN-L in VASP"], "why": "It gave no result. The electrons settled in another state when the bands were calculated."}, {"methods": ["OFR2 in VASP"], "why": "Our set-up doesn't run it."}]}